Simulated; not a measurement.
{"formula": "EuS", "space_group": "Fm-3m", "property": "cell", "units": {"volume": "Å³ per atom", "a": "Å"}, "notes": ["The measured volume is a single paper's, mostly at room temperature, and other papers' can differ from it by 1 or 2%.", "A calculated cell leaves out zero-point and thermal expansion, unless its method names them.", "The starting structure is a measured one from the Crystallography Open Database, with 2 atoms in the primitive cell.", "Each ground state has the lowest of a few collinear magnetic orders, which needn't be the real crystal's.", "A method without structure_from relaxed the crystal itself. Its time sums all of its runs on this crystal, with any search of magnetic orders. A method with structure_from starts from that ground state, whose runs its time leaves out, and so does one with relaxed_again_from, which then relaxes the crystal by its own method. Runs on elements and free atoms, which many crystals share, are mostly left out too. Machines differ, so like runs' times can differ severalfold. K-points are counted before symmetry."], "notes_on_several_methods": [{"methods": ["MACE-MPA-0 (a learned potential that was trained on PBE), at its own relaxed structure and not DFT's", "PET-OMat (a learned potential that was trained on PBE), at its own relaxed structure and not DFT's", "PET-OMATPES (a learned potential that was trained on r²SCAN), at its own relaxed structure and not DFT's", "LDA", "AM05", "BLYP", "PBE", "PBEsol", "revPBE", "RPBE", "PBEsol, at 300 K with vibrations, on the crystal relaxed again in that", "BEEF-vdW", "optB86b-vdW", "optB88-vdW", "PBE+D3", "rev-vdW-DF2", "revPBE+D3", "rVV10", "vdW-DF-cx", "vdW-DF2", "vdW-DF3-opt2", "LAK", "r²SCAN", "r²SCAN+D3", "r²SCAN+D4", "r²SCAN+rVV10", "r²SCAN+rVV10, at 300 K with vibrations"], "note": "The ground state's runs didn't search the filling of the open d or f shell, so a state of lower energy, perhaps with a gap, may have been missed."}, {"methods": ["r²SCAN", "r²SCAN+D3", "r²SCAN+D4", "r²SCAN+rVV10"], "note": "r²SCAN can make the volume of a compound of divalent Eu 5% too small. It also binds trivalent Eu too weakly, by about 0.6 eV for each Eu atom beyond its usual error, in our test against measurement."}], "measured": [{"quantity": "volume", "value": 26.58, "conditions": "at an unlisted temperature", "source": "Nowacki, Zeitschrift für Kristallographie, 1938; COD 8104348", "remark": "Cells that old were often given in kX units, and so may be 0.2% too short."}, {"quantity": "a", "value": 5.969, "conditions": "at an unlisted temperature", "source": "Nowacki, Zeitschrift für Kristallographie, 1938; COD 8104348"}], "calculated": {"learned potentials": [{"method": "MACE-MPA-0 (a learned potential that was trained on PBE), at its own relaxed structure and not DFT's", "program": "UPET 0.3.1; MACE 0.3.16; ASE 3.30", "calculation": "a look by learned potentials", "values": {"volume": 25.12}, "minus_measured": {"volume": -1.46}, "vCPU_hours": 0.25, "longest_run": "The learned potentials MACE-MPA-0, PET-MAD, PET-OMat and PET-OMATPES, relaxation in each (32 atoms): 1.9 min on 4 vCPUs (AMD EPYC)", "time_is_shared_with": ["PET-OMATPES", "PET-OMat"]}, {"method": "PET-OMat (a learned potential that was trained on PBE), at its own relaxed structure and not DFT's", "program": "UPET 0.3.1; MACE 0.3.16; ASE 3.30", "calculation": "a look by learned potentials", "values": {"volume": 25.28}, "minus_measured": {"volume": -1.3}, "vCPU_hours": 0.25, "longest_run": "The learned potentials MACE-MPA-0, PET-MAD, PET-OMat and PET-OMATPES, relaxation in each (32 atoms): 1.9 min on 4 vCPUs (AMD EPYC)", "time_is_shared_with": ["PET-OMATPES", "MACE-MPA-0"]}, {"method": "PET-OMATPES (a learned potential that was trained on r²SCAN), at its own relaxed structure and not DFT's", "program": "UPET 0.3.1; MACE 0.3.16; ASE 3.30", "calculation": "a look by learned potentials", "values": {"volume": 25.13}, "minus_measured": {"volume": -1.45}, "vCPU_hours": 0.25, "longest_run": "The learned potentials MACE-MPA-0, PET-MAD, PET-OMat and PET-OMATPES, relaxation in each (32 atoms): 1.9 min on 4 vCPUs (AMD EPYC)", "time_is_shared_with": ["PET-OMat", "MACE-MPA-0"]}], "the local density approximation": [{"method": "LDA", "program": "our DFT code", "values": {"volume": 22.59, "a": 5.654}, "minus_measured": {"volume": -3.99, "a": -0.315}, "volume_above_measured_percent": -15.0, "magnetic_order": "ferromagnetic", "vCPU_hours": 1.1, "longest_run": "Our DFT code, LDA relaxation (8 atoms, 1,728 k-points, spin-polarised, 5 steps): 70 s on 16 vCPUs (Intel Xeon)"}], "GGAs": [{"method": "AM05", "program": "VASP 6.6.1", "values": {"volume": 23.63, "a": 5.739}, "minus_measured": {"volume": -2.95, "a": -0.23}, "volume_above_measured_percent": -11.1, "magnetic_order": "ferromagnetic"}, {"method": "BLYP", "program": "our DFT code", "values": {"volume": 26.85, "a": 5.989}, "minus_measured": {"volume": 0.27, "a": 0.02}, "volume_above_measured_percent": 1.0, "magnetic_order": "ferromagnetic", "vCPU_hours": 1.2, "longest_run": "Our DFT code, BLYP relaxation (4 atoms, 2,048 k-points, spin-polarised, 5 steps): 2.6 min on 16 vCPUs (Intel Xeon)"}, {"method": "PBE", "program": "VASP 6.6.1", "values": {"volume": 24.9, "a": 5.84}, "minus_measured": {"volume": -1.68, "a": -0.129}, "volume_above_measured_percent": -6.3, "magnetic_order": "ferromagnetic"}, {"method": "PBE", "program": "our DFT code", "values": {"volume": 25.03, "a": 5.85}, "minus_measured": {"volume": -1.55, "a": -0.119}, "volume_above_measured_percent": -5.8, "magnetic_order": "ferromagnetic", "vCPU_hours": 0.57, "longest_run": "Our DFT code, PBE relaxation (4 atoms, 2,048 k-points, spin-polarised, 4 steps): 81 s on 16 vCPUs (Intel Xeon)"}, {"method": "PBEsol", "program": "our DFT code", "notes": ["PBEsol puts Eu's filled 4f levels too high, which narrows the gap of a compound of divalent Eu or closes it, and its volume can be 10% too small."], "values": {"volume": 23.48, "a": 5.727}, "minus_measured": {"volume": -3.1, "a": -0.242}, "volume_above_measured_percent": -11.7, "magnetic_order": "ferromagnetic", "vCPU_hours": 1.3, "longest_run": "Our DFT code, PBEsol relaxation (4 atoms, 3,456 k-points, spin-polarised, 4 steps): 2.6 min on 16 vCPUs (Intel Xeon)"}, {"method": "PBEsol", "program": "VASP 6.6.1", "values": {"volume": 23.36, "a": 5.717}, "minus_measured": {"volume": -3.22, "a": -0.252}, "volume_above_measured_percent": -12.1, "magnetic_order": "ferromagnetic"}, {"method": "revPBE", "program": "our DFT code", "values": {"volume": 25.96, "a": 5.922}, "minus_measured": {"volume": -0.62, "a": -0.047}, "volume_above_measured_percent": -2.3, "magnetic_order": "ferromagnetic", "vCPU_hours": 1.1, "longest_run": "Our DFT code, revPBE relaxation (4 atoms, 1,936 k-points, spin-polarised, 4 steps): 1.9 min on 16 vCPUs (Intel Xeon)"}, {"method": "RPBE", "program": "our DFT code", "values": {"volume": 26.31, "a": 5.949}, "minus_measured": {"volume": -0.27, "a": -0.02}, "volume_above_measured_percent": -1.0, "magnetic_order": "ferromagnetic", "vCPU_hours": 1.1, "longest_run": "Our DFT code, RPBE relaxation (4 atoms, 1,936 k-points, spin-polarised, 4 steps): 2.3 min on 16 vCPUs (Intel Xeon)"}, {"method": "PBEsol, at 300 K with vibrations, on the crystal relaxed again in that", "program": "Our DFT code; the learned potential PET-OMat", "relaxed_again_from": "r²SCAN+rVV10", "calculation": "quasi-harmonic phonons", "magnetic_order_of_its_ground_state": "ferromagnetic", "notes": ["Learned potentials only chose its wavevectors and screened its stability."], "values": {"volume": 23.82}, "details": {"volume": "and 23.49 without them"}, "minus_measured": {"volume": -2.76}, "vCPU_hours": 2.3, "longest_run": "Our DFT code, PBEsol single point (8 atoms, 128 k-points, spin-polarised): 4.5 min on 4 vCPUs (Intel Xeon)"}], "GGAs with dispersion forces": [{"method": "BEEF-vdW", "program": "VASP 6.6.1", "values": {"volume": 26.3, "a": 5.947}, "minus_measured": {"volume": -0.28, "a": -0.022}, "volume_above_measured_percent": -1.1, "magnetic_order": "ferromagnetic"}, {"method": "optB86b-vdW", "program": "VASP 6.6.1", "values": {"volume": 24.23, "a": 5.787}, "minus_measured": {"volume": -2.35, "a": -0.182}, "volume_above_measured_percent": -8.9, "magnetic_order": "ferromagnetic"}, {"method": "optB88-vdW", "program": "VASP 6.6.1", "values": {"volume": 24.78, "a": 5.831}, "minus_measured": {"volume": -1.8, "a": -0.138}, "volume_above_measured_percent": -6.8, "magnetic_order": "ferromagnetic"}, {"method": "PBE+D3", "program": "our DFT code", "values": {"volume": 23.92, "a": 5.763}, "minus_measured": {"volume": -2.66, "a": -0.206}, "volume_above_measured_percent": -10.0, "magnetic_order": "ferromagnetic", "vCPU_hours": 0.71, "longest_run": "Our DFT code, PBE+D3 relaxation (4 atoms, 2,048 k-points, spin-polarised, 4 steps): 58 s on 16 vCPUs (Intel Xeon)"}, {"method": "rev-vdW-DF2", "program": "VASP 6.6.1", "values": {"volume": 24.32, "a": 5.794}, "minus_measured": {"volume": -2.26, "a": -0.175}, "volume_above_measured_percent": -8.5, "magnetic_order": "ferromagnetic"}, {"method": "revPBE+D3", "program": "our DFT code", "values": {"volume": 23.73, "a": 5.747}, "minus_measured": {"volume": -2.85, "a": -0.222}, "volume_above_measured_percent": -10.7, "magnetic_order": "ferromagnetic", "vCPU_hours": 0.73, "longest_run": "Our DFT code, revPBE+D3 relaxation (8 atoms, 196 k-points, spin-polarised, 4 steps): 2.5 min on 4 vCPUs (Intel Xeon)"}, {"method": "rVV10", "program": "VASP 6.6.1", "values": {"volume": 25.0, "a": 5.848}, "minus_measured": {"volume": -1.58, "a": -0.121}, "volume_above_measured_percent": -6.0, "magnetic_order": "ferromagnetic"}, {"method": "vdW-DF-cx", "program": "VASP 6.6.1", "values": {"volume": 23.8, "a": 5.753}, "minus_measured": {"volume": -2.78, "a": -0.216}, "volume_above_measured_percent": -10.5, "magnetic_order": "ferromagnetic"}, {"method": "vdW-DF2", "program": "VASP 6.6.1", "values": {"volume": 27.24, "a": 6.018}, "minus_measured": {"volume": 0.66, "a": 0.049}, "volume_above_measured_percent": 2.5, "magnetic_order": "ferromagnetic"}, {"method": "vdW-DF3-opt2", "program": "VASP 6.6.1", "values": {"volume": 24.14, "a": 5.781}, "minus_measured": {"volume": -2.44, "a": -0.188}, "volume_above_measured_percent": -9.2, "magnetic_order": "ferromagnetic"}], "meta-GGAs": [{"method": "LAK", "program": "VASP 6.6.1", "values": {"volume": 26.41, "a": 5.956}, "minus_measured": {"volume": -0.17, "a": -0.013}, "volume_above_measured_percent": -0.6, "magnetic_order": "ferromagnetic"}, {"method": "r²SCAN", "program": "our DFT code", "values": {"volume": 25.33, "a": 5.874}, "minus_measured": {"volume": -1.25, "a": -0.095}, "volume_above_measured_percent": -4.7, "magnetic_order": "ferromagnetic", "vCPU_hours": 0.84, "longest_run": "Our DFT code, r²SCAN relaxation (2 atoms, 16×16×16 k-mesh, spin-polarised, 4 steps): 78 s on 4 vCPUs (Intel Xeon)"}, {"method": "r²SCAN", "program": "VASP 6.6.1", "values": {"volume": 25.17, "a": 5.861}, "minus_measured": {"volume": -1.41, "a": -0.108}, "volume_above_measured_percent": -5.3, "magnetic_order": "ferromagnetic"}, {"method": "r²SCAN", "program": "ABINIT 10.8.3", "values": {"volume": 25.02, "a": 5.85}, "minus_measured": {"volume": -1.56, "a": -0.119}, "volume_above_measured_percent": -5.9, "magnetic_order": "ferromagnetic"}, {"method": "r²SCAN+D3", "program": "our DFT code", "values": {"volume": 24.83, "a": 5.834}, "minus_measured": {"volume": -1.75, "a": -0.135}, "volume_above_measured_percent": -6.6, "magnetic_order": "ferromagnetic", "vCPU_hours": 1.8, "longest_run": "Our DFT code, r²SCAN+D3 relaxation (4 atoms, 2,048 k-points, spin-polarised, 4 steps): 3.1 min on 16 vCPUs (Intel Xeon)"}, {"method": "r²SCAN+D4", "program": "our DFT code", "values": {"volume": 25.02, "a": 5.85}, "minus_measured": {"volume": -1.56, "a": -0.119}, "volume_above_measured_percent": -5.9, "magnetic_order": "ferromagnetic", "vCPU_hours": 1.2, "longest_run": "Our DFT code, r²SCAN+D4 relaxation (4 atoms, 2,048 k-points, spin-polarised, 4 steps): 2.6 min on 16 vCPUs (Intel Xeon)"}, {"method": "r²SCAN+rVV10", "program": "our DFT code", "values": {"volume": 24.83, "a": 5.835}, "minus_measured": {"volume": -1.75, "a": -0.134}, "volume_above_measured_percent": -6.6, "magnetic_order": "ferromagnetic", "vCPU_hours": 1.5, "longest_run": "Our DFT code, r²SCAN+rVV10 relaxation (8 atoms, 1,024 k-points, spin-polarised, 4 steps): 2.6 min on 16 vCPUs (AMD EPYC)"}, {"method": "r²SCAN+rVV10, at 300 K with vibrations", "program": "Our DFT code; the learned potential PET-OMat", "structure_from": "r²SCAN+rVV10", "calculation": "quasi-harmonic phonons", "magnetic_order_of_its_ground_state": "ferromagnetic", "notes": ["Learned potentials only chose its wavevectors and screened its stability."], "values": {"volume": 25.16}, "details": {"volume": "and 24.83 without them"}, "minus_measured": {"volume": -1.42}, "vCPU_hours": 50, "longest_run": "Our DFT code, r²SCAN+rVV10 single point (12 atoms, 120 k-points, spin-polarised): 17 min on 16 vCPUs (Intel Xeon)"}], "hybrid functionals": [{"method": "B3LYP", "program": "our DFT code", "values": {"volume": 27.69, "a": 6.05}, "minus_measured": {"volume": 1.11, "a": 0.081}, "volume_above_measured_percent": 4.1, "magnetic_order": "ferromagnetic", "vCPU_hours": 22, "longest_run": "Our DFT code, B3LYP relaxation (4 atoms, 512 k-points, spin-polarised, 5 steps): 23 min on 16 vCPUs (Intel Xeon)"}, {"method": "HSE06", "program": "our DFT code", "values": {"volume": 26.65, "a": 5.974}, "minus_measured": {"volume": 0.07, "a": 0.005}, "volume_above_measured_percent": 0.3, "magnetic_order": "ferromagnetic", "vCPU_hours": 27, "longest_run": "Our DFT code, HSE06 relaxation (4 atoms, 512 k-points, spin-polarised, 5 steps): 35 min on 16 vCPUs (Intel Xeon)"}, {"method": "HSE06+D3", "program": "our DFT code", "values": {"volume": 25.14, "a": 5.859}, "minus_measured": {"volume": -1.44, "a": -0.11}, "volume_above_measured_percent": -5.4, "magnetic_order": "ferromagnetic", "vCPU_hours": 17, "longest_run": "Our DFT code, HSE06+D3 relaxation (4 atoms, 512 k-points, spin-polarised, 4 steps): 25 min on 16 vCPUs (Intel Xeon)"}, {"method": "HSEsol", "program": "our DFT code", "values": {"volume": 25.56, "a": 5.892}, "minus_measured": {"volume": -1.02, "a": -0.077}, "volume_above_measured_percent": -3.8, "magnetic_order": "ferromagnetic", "vCPU_hours": 23, "longest_run": "Our DFT code, HSEsol relaxation (4 atoms, 512 k-points, spin-polarised, 4 steps): 20 min on 16 vCPUs (Intel Xeon)"}, {"method": "PBE0", "program": "our DFT code", "values": {"volume": 26.65, "a": 5.974}, "minus_measured": {"volume": 0.07, "a": 0.005}, "volume_above_measured_percent": 0.3, "magnetic_order": "ferromagnetic", "vCPU_hours": 33, "longest_run": "Our DFT code, PBE0 relaxation (4 atoms, 512 k-points, spin-polarised, 5 steps): 34 min on 16 vCPUs (Intel Xeon)"}, {"method": "r²SCAN0", "program": "our DFT code", "values": {"volume": 26.69, "a": 5.977}, "minus_measured": {"volume": 0.11, "a": 0.008}, "volume_above_measured_percent": 0.4, "magnetic_order": "ferromagnetic", "vCPU_hours": 30, "longest_run": "Our DFT code, r²SCAN0 relaxation (4 atoms, 512 k-points, spin-polarised, 5 steps): 36 min on 16 vCPUs (Intel Xeon)"}, {"method": "r²SCANh", "program": "our DFT code", "values": {"volume": 26.11, "a": 5.933}, "minus_measured": {"volume": -0.47, "a": -0.036}, "volume_above_measured_percent": -1.8, "magnetic_order": "ferromagnetic, undecided", "vCPU_hours": 15, "longest_run": "Our DFT code, r²SCANh relaxation (4 atoms, 512 k-points, spin-polarised, 4 steps): 28 min on 16 vCPUs (Intel Xeon)"}]}, "without_a_value": [{"methods": ["SCAN in VASP"], "why": "Our set-up doesn't run it."}, {"methods": ["revTPSS in VASP"], "why": "Our set-up doesn't run it."}, {"methods": ["MS2 in VASP"], "why": "Our set-up doesn't run it."}, {"methods": ["r²SCAN-L in VASP"], "why": "Our set-up doesn't run it."}, {"methods": ["OFR2 in VASP"], "why": "Our set-up doesn't run it."}, {"methods": ["AFQMC on the volume"], "why": "Our set-up doesn't run it: AFQMC isn't set up for Eu, for want of an atomic dataset with which its Hartree–Fock and RPA parts are known to be sound."}]}